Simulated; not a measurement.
{"formula": "LiCaAlF6", "space_group": "P-31c", "property": "cell", "units": {"volume": "Å³ per atom", "a": "Å", "c": "Å"}, "notes": ["The measured volume is a single paper's, mostly at room temperature, and other papers' can differ from it by 1 or 2%.", "A calculated cell leaves out zero-point and thermal expansion, unless its method names them.", "The starting structure is a measured one from the Crystallography Open Database, with 18 atoms in the primitive cell.", "A method without structure_from relaxed the crystal itself. Its time sums all of its runs on this crystal, with any search of magnetic orders. A method with structure_from starts from that ground state, whose runs its time leaves out, and so does one with relaxed_again_from, which then relaxes the crystal by its own method. Runs on elements and free atoms, which many crystals share, are mostly left out too. Machines differ, so like runs' times can differ severalfold. K-points are counted before symmetry."], "measured": [{"quantity": "volume", "value": 11.63, "conditions": "at an unlisted temperature", "source": "Crystallography Reports 38, 446, 1993; COD 9012618"}, {"quantity": "a", "value": 5.007, "conditions": "at an unlisted temperature", "source": "Crystallography Reports 38, 446, 1993; COD 9012618"}, {"quantity": "c", "value": 9.642, "conditions": "at an unlisted temperature", "source": "Crystallography Reports 38, 446, 1993; COD 9012618"}], "calculated": {"the local density approximation": [{"method": "LDA", "program": "our DFT code", "values": {"volume": 10.95, "a": 4.9, "c": 9.482}, "minus_measured": {"volume": -0.68, "a": -0.107, "c": -0.16}, "volume_above_measured_percent": -5.8, "vCPU_hours": 0.069, "longest_run": "Our DFT code, LDA single point with band energies (18 atoms, 75 k-points, bands at 55 k-points): 24 s on 4 vCPUs (Intel Xeon)"}], "GGAs": [{"method": "AM05", "program": "VASP 6.6.1", "values": {"volume": 11.82, "a": 5.038, "c": 9.678}, "minus_measured": {"volume": 0.19, "a": 0.031, "c": 0.036}, "volume_above_measured_percent": 1.6}, {"method": "BLYP", "program": "our DFT code", "values": {"volume": 12.3, "a": 5.105, "c": 9.809}, "minus_measured": {"volume": 0.67, "a": 0.098, "c": 0.167}, "volume_above_measured_percent": 5.8, "vCPU_hours": 0.059, "longest_run": "Our DFT code, BLYP relaxation (18 atoms, 48 k-points, 7 steps): 15 s on 4 vCPUs (Intel Xeon)"}, {"method": "PBE", "program": "our DFT code", "values": {"volume": 12.1, "a": 5.077, "c": 9.756}, "minus_measured": {"volume": 0.47, "a": 0.07, "c": 0.114}, "volume_above_measured_percent": 4.0, "vCPU_hours": 0.053, "longest_run": "Our DFT code, PBE single point with band energies (18 atoms, 48 k-points, bands at 51 k-points): 13 s on 4 vCPUs (Intel Xeon)"}, {"method": "PBEsol", "program": "our DFT code", "values": {"volume": 11.6, "a": 5.004, "c": 9.631}, "minus_measured": {"volume": -0.03, "a": -0.003, "c": -0.011}, "volume_above_measured_percent": -0.2, "vCPU_hours": 0.054, "longest_run": "Our DFT code, PBEsol single point (18 atoms, 256 k-points): 20 s on 4 vCPUs (Intel Xeon)"}, {"method": "revPBE", "program": "our DFT code", "values": {"volume": 12.63, "a": 5.156, "c": 9.873}, "minus_measured": {"volume": 1.0, "a": 0.149, "c": 0.231}, "volume_above_measured_percent": 8.6, "vCPU_hours": 0.064, "longest_run": "Our DFT code, revPBE single point with band energies (18 atoms, 48 k-points, bands at 52 k-points): 23 s on 4 vCPUs (Intel Xeon)"}, {"method": "RPBE", "program": "our DFT code", "values": {"volume": 12.75, "a": 5.172, "c": 9.905}, "minus_measured": {"volume": 1.12, "a": 0.165, "c": 0.263}, "volume_above_measured_percent": 9.6, "vCPU_hours": 0.06, "longest_run": "Our DFT code, RPBE single point with band energies (18 atoms, 48 k-points, bands at 52 k-points): 17 s on 4 vCPUs (Intel Xeon)"}], "GGAs with dispersion forces": [{"method": "BEEF-vdW", "program": "VASP 6.6.1", "values": {"volume": 12.31, "a": 5.114, "c": 9.781}, "minus_measured": {"volume": 0.68, "a": 0.107, "c": 0.139}, "volume_above_measured_percent": 5.8}, {"method": "optB86b-vdW", "program": "VASP 6.6.1", "values": {"volume": 11.71, "a": 5.025, "c": 9.635}, "minus_measured": {"volume": 0.08, "a": 0.018, "c": -0.007}, "volume_above_measured_percent": 0.7}, {"method": "optB88-vdW", "program": "VASP 6.6.1", "values": {"volume": 11.71, "a": 5.026, "c": 9.635}, "minus_measured": {"volume": 0.08, "a": 0.019, "c": -0.007}, "volume_above_measured_percent": 0.7}, {"method": "PBE+D3", "program": "our DFT code", "values": {"volume": 11.79, "a": 5.034, "c": 9.667}, "minus_measured": {"volume": 0.16, "a": 0.027, "c": 0.025}, "volume_above_measured_percent": 1.4, "vCPU_hours": 0.07, "longest_run": "Our DFT code, PBE+D3 single point (18 atoms, 256 k-points): 20 s on 4 vCPUs (Intel Xeon)"}, {"method": "rev-vdW-DF2", "program": "VASP 6.6.1", "values": {"volume": 11.75, "a": 5.031, "c": 9.648}, "minus_measured": {"volume": 0.12, "a": 0.024, "c": 0.006}, "volume_above_measured_percent": 1.0}, {"method": "revPBE+D3", "program": "our DFT code", "values": {"volume": 11.99, "a": 5.066, "c": 9.706}, "minus_measured": {"volume": 0.36, "a": 0.059, "c": 0.064}, "volume_above_measured_percent": 3.1, "vCPU_hours": 0.066, "longest_run": "Our DFT code, revPBE+D3 single point with band energies (18 atoms, 48 k-points, bands at 51 k-points): 19 s on 4 vCPUs (Intel Xeon)"}, {"method": "rVV10", "program": "VASP 6.6.1", "values": {"volume": 11.79, "a": 5.037, "c": 9.66}, "minus_measured": {"volume": 0.16, "a": 0.03, "c": 0.018}, "volume_above_measured_percent": 1.4}, {"method": "vdW-DF-cx", "program": "VASP 6.6.1", "values": {"volume": 11.79, "a": 5.039, "c": 9.652}, "minus_measured": {"volume": 0.16, "a": 0.032, "c": 0.01}, "volume_above_measured_percent": 1.4}, {"method": "vdW-DF2", "program": "VASP 6.6.1", "values": {"volume": 12.18, "a": 5.092, "c": 9.764}, "minus_measured": {"volume": 0.55, "a": 0.085, "c": 0.122}, "volume_above_measured_percent": 4.7}, {"method": "vdW-DF3-opt2", "program": "VASP 6.6.1", "values": {"volume": 11.64, "a": 5.014, "c": 9.624}, "minus_measured": {"volume": 0.01, "a": 0.007, "c": -0.018}, "volume_above_measured_percent": 0.1}], "meta-GGAs": [{"method": "LAK", "program": "VASP 6.6.1", "values": {"volume": 11.52, "a": 4.984, "c": 9.641}, "minus_measured": {"volume": -0.11, "a": -0.023, "c": -0.001}, "volume_above_measured_percent": -0.9}, {"method": "MS2", "program": "VASP 6.6.1", "values": {"volume": 11.6, "a": 4.991, "c": 9.678}, "minus_measured": {"volume": -0.03, "a": -0.016, "c": 0.036}, "volume_above_measured_percent": -0.3}, {"method": "r²SCAN", "program": "our DFT code", "values": {"volume": 11.55, "a": 4.987, "c": 9.653}, "minus_measured": {"volume": -0.08, "a": -0.02, "c": 0.011}, "volume_above_measured_percent": -0.7, "vCPU_hours": 0.073, "longest_run": "Our DFT code, r²SCAN single point with band energies (18 atoms, 48 k-points, bands at 55 k-points): 16 s on 4 vCPUs (Intel Xeon)"}, {"method": "r²SCAN", "program": "VASP 6.6.1", "values": {"volume": 11.54, "a": 4.984, "c": 9.651}, "minus_measured": {"volume": -0.09, "a": -0.023, "c": 0.009}, "volume_above_measured_percent": -0.8}, {"method": "r²SCAN+D3", "program": "our DFT code", "values": {"volume": 11.42, "a": 4.968, "c": 9.614}, "minus_measured": {"volume": -0.21, "a": -0.039, "c": -0.028}, "volume_above_measured_percent": -1.8, "vCPU_hours": 0.067, "longest_run": "Our DFT code, r²SCAN+D3 single point with band energies (18 atoms, 48 k-points, bands at 55 k-points): 19 s on 4 vCPUs (Intel Xeon)"}, {"method": "r²SCAN+D4", "program": "our DFT code", "values": {"volume": 11.46, "a": 4.974, "c": 9.626}, "minus_measured": {"volume": -0.17, "a": -0.033, "c": -0.016}, "volume_above_measured_percent": -1.5, "vCPU_hours": 0.071, "longest_run": "Our DFT code, r²SCAN+D4 single point with band energies (18 atoms, 48 k-points, bands at 55 k-points): 19 s on 4 vCPUs (Intel Xeon)"}, {"method": "r²SCAN+rVV10", "program": "our DFT code", "values": {"volume": 11.4, "a": 4.965, "c": 9.611}, "minus_measured": {"volume": -0.23, "a": -0.042, "c": -0.031}, "volume_above_measured_percent": -2.0, "vCPU_hours": 0.12, "longest_run": "Our DFT code, r²SCAN+rVV10 relaxation (18 atoms, 48 k-points, 7 steps): 13 s on 16 vCPUs (AMD EPYC)"}, {"method": "SCAN", "program": "VASP 6.6.1", "values": {"volume": 11.43, "a": 4.969, "c": 9.622}, "minus_measured": {"volume": -0.2, "a": -0.038, "c": -0.02}, "volume_above_measured_percent": -1.7}], "hybrid functionals": [{"method": "B3LYP", "program": "our DFT code", "values": {"volume": 11.9, "a": 5.039, "c": 9.739}, "minus_measured": {"volume": 0.27, "a": 0.032, "c": 0.097}, "volume_above_measured_percent": 2.3, "vCPU_hours": 0.38, "longest_run": "Our DFT code, B3LYP relaxation (18 atoms, 32 k-points, 6 steps): 53 s on 16 vCPUs (AMD EPYC)"}, {"method": "HSE06", "program": "our DFT code", "values": {"volume": 11.74, "a": 5.018, "c": 9.689}, "minus_measured": {"volume": 0.11, "a": 0.011, "c": 0.047}, "volume_above_measured_percent": 0.9, "vCPU_hours": 0.32, "longest_run": "Our DFT code, HSE06 single point with band energies (18 atoms, 32 k-points, bands at 1 k-point): 25 s on 16 vCPUs (Intel Xeon)"}, {"method": "HSE06+D3", "program": "our DFT code", "values": {"volume": 11.41, "a": 4.969, "c": 9.606}, "minus_measured": {"volume": -0.22, "a": -0.038, "c": -0.036}, "volume_above_measured_percent": -1.9, "vCPU_hours": 0.37, "longest_run": "Our DFT code, HSE06+D3 relaxation (18 atoms, 32 k-points, 4 steps): 32 s on 16 vCPUs (AMD EPYC)"}, {"method": "HSEsol", "program": "our DFT code", "values": {"volume": 11.38, "a": 4.963, "c": 9.605}, "minus_measured": {"volume": -0.25, "a": -0.044, "c": -0.037}, "volume_above_measured_percent": -2.1, "vCPU_hours": 0.72, "longest_run": "Our DFT code, HSEsol relaxation (18 atoms, 32 k-points, 4 steps): 2.1 min on 16 vCPUs (AMD EPYC)"}, {"method": "PBE0", "program": "our DFT code", "values": {"volume": 11.73, "a": 5.016, "c": 9.687}, "minus_measured": {"volume": 0.1, "a": 0.009, "c": 0.045}, "volume_above_measured_percent": 0.8, "vCPU_hours": 0.3, "longest_run": "Our DFT code, PBE0 relaxation (18 atoms, 32 k-points, 5 steps): 28 s on 16 vCPUs (AMD EPYC)"}, {"method": "r²SCAN0", "program": "our DFT code", "values": {"volume": 11.38, "a": 4.956, "c": 9.633}, "minus_measured": {"volume": -0.25, "a": -0.051, "c": -0.009}, "volume_above_measured_percent": -2.1, "vCPU_hours": 0.37, "longest_run": "Our DFT code, r²SCAN0 relaxation (18 atoms, 32 k-points, 5 steps): 41 s on 16 vCPUs (Intel Xeon)"}, {"method": "r²SCANh", "program": "our DFT code", "values": {"volume": 11.5, "a": 4.977, "c": 9.649}, "minus_measured": {"volume": -0.13, "a": -0.03, "c": 0.007}, "volume_above_measured_percent": -1.1, "vCPU_hours": 0.24, "longest_run": "Our DFT code, r²SCAN single point with band energies (18 atoms, 48 k-points, bands at 55 k-points): 20 s on 4 vCPUs (Intel Xeon)"}]}, "without_a_value": [{"methods": ["revTPSS in VASP"], "why": "Our set-up doesn't run it."}, {"methods": ["OFR2 in VASP"], "why": "Our set-up doesn't run it."}]}